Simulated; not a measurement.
{"formula": "Fe2Mo3O8", "space_group": "P6_3mc", "property": "magnetic order and moments", "units": {}, "notes": ["A real order can be non-collinear, or repeat over a longer distance than any of the few arrangements that are calculated.", "A calculated order is given here only by its sort, so an antiferromagnetic one may have another pattern than the measured one.", "The measured volume is a single paper's, mostly at room temperature, and other papers' can differ from it by 1 or 2%.", "The starting structure is a measured one from the Crystallography Open Database, with 26 atoms in the primitive cell.", "The ground states with a U are in r²SCAN+U (U = 2.5 eV on Fe and 2.7 eV on Mo) and PBE+U (U = 3.5 eV on Fe and 4.38 eV on Mo).", "Each ground state has the lowest of a few collinear magnetic orders, which needn't be the real crystal's.", "A method without structure_from relaxed the crystal itself. Its time sums all of its runs on this crystal, with any search of magnetic orders. A method with structure_from starts from that ground state, whose runs its time leaves out, and so does one with relaxed_again_from, which then relaxes the crystal by its own method. Runs on elements and free atoms, which many crystals share, are mostly left out too. Machines differ, so like runs' times can differ severalfold. K-points are counted before symmetry."], "notes_on_several_methods": [{"methods": ["LDA, among collinear orders", "AM05, among collinear orders", "BLYP, among collinear orders", "PBE, among collinear orders", "PBEsol, among collinear orders", "revPBE, among collinear orders", "RPBE, among collinear orders", "BEEF-vdW, among collinear orders", "optB86b-vdW, among collinear orders", "optB88-vdW, among collinear orders", "PBE+D3, among collinear orders", "rev-vdW-DF2, among collinear orders", "revPBE+D3, among collinear orders", "rVV10, among collinear orders", "vdW-DF-cx, among collinear orders", "vdW-DF2, among collinear orders", "vdW-DF3-opt2, among collinear orders", "revTPSS, among collinear orders", "r²SCAN+D4, among collinear orders", "r²SCAN+rVV10, among collinear orders", "r²SCAN, among collinear orders"], "note": "The ground state's runs didn't search the filling of the open d or f shell, so a state of lower energy, perhaps with a gap, may have been missed."}], "caution": "Some of these results are doubtful; see the notes after them.", "measured": [{"quantity": "magnetic order of Fe", "value": "antiferromagnetic", "conditions": "of the Fe moments, with antiparallel, uncompensated moments in layers that stack antiferromagnetically, at 1.5 K, by elastic neutron scattering, on single crystals", "source": "Bao et al., Nature Communications, 2023"}], "calculated": {"the local density approximation": [{"method": "LDA, among collinear orders", "program": "our DFT code", "values": {"magnetic order of Fe": "antiferromagnetic"}, "volume_above_measured_percent": -6.9, "vCPU_hours": 9.4, "longest_run": "Our DFT code, LDA relaxation (26 atoms, 144 k-points, spin-polarised, 10 steps): 2.2 min on 16 vCPUs (Intel Xeon)"}], "GGAs": [{"method": "AM05, among collinear orders", "program": "VASP 6.6.1", "values": {"magnetic order of Fe": "antiferromagnetic"}, "volume_above_measured_percent": -3.5}, {"method": "BLYP, among collinear orders", "program": "our DFT code", "values": {"magnetic order of Fe": "antiferromagnetic"}, "volume_above_measured_percent": 3.6, "vCPU_hours": 4.8, "longest_run": "Our DFT code, BLYP single point (26 atoms, 48 k-points, spin-polarised): 3.8 min on 4 vCPUs (AMD EPYC)"}, {"method": "PBE, among collinear orders", "program": "VASP 6.6.1", "values": {"magnetic order of Fe": "antiferromagnetic"}, "volume_above_measured_percent": 0.1}, {"method": "PBE, among collinear orders", "program": "our DFT code", "values": {"magnetic order of Fe": "antiferromagnetic"}, "volume_above_measured_percent": 0.0, "vCPU_hours": 4.3, "longest_run": "Our DFT code, PBE single point (104 atoms, 36 k-points, spin-polarised, light settings): 3.4 min on 16 vCPUs (AMD EPYC)"}, {"method": "PBEsol, among collinear orders", "program": "our DFT code", "values": {"magnetic order of Fe": "antiferromagnetic"}, "volume_above_measured_percent": -3.8, "vCPU_hours": 8.4, "longest_run": "Our DFT code, PBEsol single point (26 atoms, 48 k-points, spin-polarised): 4.1 min on 4 vCPUs (Intel Xeon)"}, {"method": "PBEsol, among collinear orders", "program": "VASP 6.6.1", "values": {"magnetic order of Fe": "antiferromagnetic"}, "volume_above_measured_percent": -3.7}, {"method": "revPBE, among collinear orders", "program": "our DFT code", "qualified_as": {"magnetic order of Fe": "undecided"}, "values": {"magnetic order of Fe": "antiferromagnetic"}, "volume_above_measured_percent": 2.1, "vCPU_hours": 9.8, "longest_run": "Our DFT code, revPBE single point (104 atoms, 36 k-points, spin-polarised, light settings): 17 min on 16 vCPUs (AMD EPYC)"}, {"method": "RPBE, among collinear orders", "program": "our DFT code", "qualified_as": {"magnetic order of Fe": "undecided"}, "values": {"magnetic order of Fe": "antiferromagnetic"}, "volume_above_measured_percent": 3.0, "vCPU_hours": 8.2, "longest_run": "Our DFT code, RPBE single point (26 atoms, 48 k-points, spin-polarised): 4.3 min on 4 vCPUs (Intel Xeon)"}], "GGAs with dispersion forces": [{"method": "BEEF-vdW, among collinear orders", "program": "VASP 6.6.1", "qualified_as": {"magnetic order of Fe": "undecided"}, "values": {"magnetic order of Fe": "antiferromagnetic"}, "volume_above_measured_percent": 1.6}, {"method": "optB86b-vdW, among collinear orders", "program": "VASP 6.6.1", "values": {"magnetic order of Fe": "antiferromagnetic"}, "volume_above_measured_percent": -2.0}, {"method": "optB88-vdW, among collinear orders", "program": "VASP 6.6.1", "values": {"magnetic order of Fe": "antiferromagnetic"}, "volume_above_measured_percent": -0.9}, {"method": "rev-vdW-DF2, among collinear orders", "program": "VASP 6.6.1", "values": {"magnetic order of Fe": "antiferromagnetic"}, "volume_above_measured_percent": -1.8}, {"method": "revPBE+D3, among collinear orders", "program": "our DFT code", "qualified_as": {"magnetic order of Fe": "undecided"}, "caution": "Some of these results are doubtful; see the notes after them.", "values": {"magnetic order of Fe": "ferromagnetic"}, "volume_above_measured_percent": -1.2, "vCPU_hours": 4.1, "longest_run": "Our DFT code, revPBE+D3 single point (104 atoms, 36 k-points, spin-polarised, light settings): 3.3 min on 16 vCPUs (AMD EPYC)"}, {"method": "rVV10, among collinear orders", "program": "VASP 6.6.1", "values": {"magnetic order of Fe": "antiferromagnetic"}, "volume_above_measured_percent": 1.2}, {"method": "vdW-DF-cx, among collinear orders", "program": "VASP 6.6.1", "values": {"magnetic order of Fe": "antiferromagnetic"}, "volume_above_measured_percent": -3.0}, {"method": "vdW-DF2, among collinear orders", "program": "VASP 6.6.1", "qualified_as": {"magnetic order of Fe": "undecided"}, "values": {"magnetic order of Fe": "ferrimagnetic"}, "volume_above_measured_percent": 6.0}, {"method": "vdW-DF3-opt2, among collinear orders", "program": "VASP 6.6.1", "values": {"magnetic order of Fe": "antiferromagnetic"}, "volume_above_measured_percent": -2.3}], "meta-GGAs": [{"method": "LAK, among collinear orders", "program": "VASP 6.6.1", "qualified_as": {"magnetic order of Fe": "undecided"}, "values": {"magnetic order of Fe": "antiferromagnetic"}, "volume_above_measured_percent": 0.7}, {"method": "MS2, among collinear orders", "program": "VASP 6.6.1", "values": {"magnetic order of Fe": "ferrimagnetic"}, "volume_above_measured_percent": -1.3}, {"method": "revTPSS, among collinear orders", "program": "VASP 6.6.1", "qualified_as": {"magnetic order of Fe": "undecided"}, "values": {"magnetic order of Fe": "ferrimagnetic"}, "volume_above_measured_percent": -1.4}, {"method": "r²SCAN+D3, among collinear orders", "program": "our DFT code", "qualified_as": {"magnetic order of Fe": "its energy against the other sort of order wasn't established"}, "caution": "Some of these results are doubtful; see the notes after them.", "values": {"magnetic order of Fe": "antiferromagnetic"}, "volume_above_measured_percent": -2.7, "vCPU_hours": 41, "longest_run": "Our DFT code, r²SCAN+D3 relaxation (26 atoms, 196 k-points, spin-polarised, 7 steps): 13 min on 16 vCPUs (AMD EPYC)"}, {"method": "r²SCAN+D4, among collinear orders", "program": "our DFT code", "qualified_as": {"magnetic order of Fe": "its energy against the other sort of order wasn't established"}, "notes": ["In our tests, without D4, r²SCAN made most magnetic metals' net moments too large, a few by over half. A weak moment can be several times too large, and even a large one may not be real."], "values": {"magnetic order of Fe": "antiferromagnetic"}, "volume_above_measured_percent": -2.4, "vCPU_hours": 34, "longest_run": "Our DFT code, r²SCAN+D4 relaxation (26 atoms, 144 k-points, spin-polarised, 13 steps): 8.7 min on 16 vCPUs (AMD EPYC)"}, {"method": "r²SCAN+rVV10, among collinear orders", "program": "our DFT code", "qualified_as": {"magnetic order of Fe": "its energy against the other sort of order wasn't established"}, "values": {"magnetic order of Fe": "antiferromagnetic"}, "volume_above_measured_percent": -2.7, "vCPU_hours": 34, "longest_run": "Our DFT code, r²SCAN+rVV10 relaxation (52 atoms, 72 k-points, spin-polarised, 8 steps): 8.5 min on 16 vCPUs (AMD EPYC)"}, {"method": "r²SCAN, among collinear orders", "program": "our DFT code", "qualified_as": {"magnetic order of Fe": "its energy against the other sort of order wasn't established"}, "values": {"magnetic order of Fe": "antiferromagnetic"}, "volume_above_measured_percent": -1.7, "vCPU_hours": 30, "longest_run": "Our DFT code, r²SCAN single point (26 atoms, 405 k-points, spin-polarised): 7.8 min on 16 vCPUs (Intel Xeon)"}, {"method": "r²SCAN, among collinear orders", "program": "VASP 6.6.1", "qualified_as": {"magnetic order of Fe": "undecided"}, "notes": ["In our tests r²SCAN made most magnetic metals' net moments too large, a few by over half. A weak moment can be several times too large, and even a large one may not be real."], "caution": "Some of these results are doubtful; see the notes after them.", "values": {"magnetic order of Fe": "ferrimagnetic"}, "volume_above_measured_percent": -1.7, "notes_on_the_results": {"notes": ["This order drops a symmetry axis through the Fe ions, whose partly filled d level can then take a filling of its orbitals that parallel spins may have missed. So its difference from parallel spins may not be a coupling of the spins and isn't counted as one, and the order is in doubt."]}}, {"method": "r²SCAN, among collinear orders", "program": "ABINIT 10.8.3", "qualified_as": {"magnetic order of Fe": "undecided"}, "notes": ["In our tests r²SCAN made most magnetic metals' net moments too large, a few by over half. A weak moment can be several times too large, and even a large one may not be real."], "values": {"magnetic order of Fe": "ferrimagnetic"}, "volume_above_measured_percent": -1.4}], "functionals with a Hubbard U": [{"method": "PBE+U, among collinear orders", "program": "our DFT code", "values": {"magnetic order of Fe": "antiferromagnetic"}, "volume_above_measured_percent": 11.8, "vCPU_hours": 60, "longest_run": "Our DFT code, PBE+U search for the lowest filling of the orbitals (26 atoms, 18 k-points, spin-polarised, light settings): 17 min on 4 vCPUs (AMD EPYC)", "notes_on_the_results": {"notes": ["Its relaxed structure has space group Cmc2_1, to within 0.1 Å."]}}, {"method": "r²SCAN+U, among collinear orders", "program": "our DFT code", "values": {"magnetic order of Fe": "antiferromagnetic"}, "volume_above_measured_percent": 0.7, "vCPU_hours": 36, "longest_run": "Our DFT code, r²SCAN+U search for the lowest filling of the orbitals (26 atoms, 18 k-points, spin-polarised, light settings): 26 min on 4 vCPUs (AMD EPYC)"}], "hybrid functionals": [{"method": "B3LYP, among a few collinear orders from r²SCAN's search", "program": "our DFT code", "values": {"magnetic order of Fe": "antiferromagnetic"}, "volume_above_measured_percent": 2.4, "vCPU_hours": 342, "longest_run": "Our DFT code, B3LYP relaxation (26 atoms, 48 k-points, spin-polarised, 9 steps): 6.2 h on 32 vCPUs (Intel Xeon)"}, {"method": "HSE06+D3, among a few collinear orders from r²SCAN's search", "program": "our DFT code", "qualified_as": {"magnetic order of Fe": "undecided"}, "caution": "Some of these results are doubtful; see the notes after them.", "values": {"magnetic order of Fe": "antiferromagnetic"}, "volume_above_measured_percent": -2.0, "vCPU_hours": 395, "longest_run": "Our DFT code, HSE06+D3 relaxation (26 atoms, 48 k-points, spin-polarised, 8 steps): 6.6 h on 32 vCPUs (Intel Xeon)"}, {"method": "HSE06, among a few collinear orders from r²SCAN's search", "program": "our DFT code", "values": {"magnetic order of Fe": "antiferromagnetic"}, "volume_above_measured_percent": -0.6, "vCPU_hours": 109, "longest_run": "Our DFT code, PBEsol+U search for the lowest filling of the orbitals (52 atoms, 4 k-points, spin-polarised, light settings): 19 min on 16 vCPUs (Intel Xeon)"}, {"method": "HSEsol, among a few collinear orders from r²SCAN's search", "program": "our DFT code", "values": {"magnetic order of Fe": "antiferromagnetic"}, "volume_above_measured_percent": -3.1, "vCPU_hours": 780, "longest_run": "Our DFT code, HSEsol relaxation (26 atoms, 48 k-points, spin-polarised, 11 steps): 7.3 h on 32 vCPUs (AMD EPYC)"}, {"method": "PBE0, among a few collinear orders from r²SCAN's search", "program": "our DFT code", "values": {"magnetic order of Fe": "antiferromagnetic"}, "volume_above_measured_percent": -0.5, "vCPU_hours": 132, "longest_run": "Our DFT code, PBE0 single point (26 atoms, 75 k-points, spin-polarised): 27 min on 32 vCPUs (AMD EPYC)"}, {"method": "r²SCAN0, among a few collinear orders from r²SCAN's search", "program": "our DFT code", "values": {"magnetic order of Fe": "antiferromagnetic"}, "volume_above_measured_percent": -1.6, "vCPU_hours": 503, "longest_run": "Our DFT code, r²SCAN0 relaxation, unfinished (26 atoms, 48 k-points, spin-polarised): 10 h on 32 vCPUs (Intel Xeon)"}, {"method": "r²SCANh, among a few collinear orders from r²SCAN's search", "program": "our DFT code", "values": {"magnetic order of Fe": "antiferromagnetic"}, "volume_above_measured_percent": -1.3, "vCPU_hours": 149, "longest_run": "Our DFT code, r²SCANh single point (52 atoms, 12 k-points, spin-polarised): 48 min on 32 vCPUs (AMD EPYC)"}]}, "without_a_value": [{"methods": ["SCAN in VASP"], "why": "Our set-up doesn't run it."}, {"methods": ["r²SCAN-L in VASP"], "why": "Our set-up doesn't run it."}, {"methods": ["OFR2 in VASP"], "why": "Our set-up doesn't run it."}], "notes_on_the_results": {"notes_on_several_methods": [{"methods": ["PBE+D3, among collinear orders", "revPBE+D3, among collinear orders", "r²SCAN+D3, among collinear orders", "HSE06+D3, among a few collinear orders from r²SCAN's search"], "note": "D3's coefficients change steeply with this crystal's size, which may have given it a false cell, energy, modulus or magnetic order."}]}}